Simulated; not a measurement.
{"formula": "YCo3B2", "space_group": "P6/mmm", "property": "magnetic order and moments", "units": {}, "notes": ["The measured volume is a single paper's, mostly at room temperature, and other papers' can differ from it by 1 or 2%.", "The starting structure is a measured one from the Crystallography Open Database, with 6 atoms in the primitive cell.", "Each ground state has the lowest of a few collinear magnetic orders, which needn't be the real crystal's.", "A method without structure_from relaxed the crystal itself. Its time sums all of its runs on this crystal, with any search of magnetic orders. A method with structure_from starts from that ground state, whose runs its time leaves out, and so does one with relaxed_again_from, which then relaxes the crystal by its own method. Runs on elements and free atoms, which many crystals share, are mostly left out too. Machines differ, so like runs' times can differ severalfold. K-points are counted before symmetry."], "measured": [{"quantity": "magnetic order", "value": "none", "conditions": "below 10 K, from the magnetic susceptibility", "source": "quoted by Burzo and Vlaic, Journal of Magnetism and Magnetic Materials, 2024"}], "calculated": {"the local density approximation": [{"method": "LDA, among collinear orders", "program": "our DFT code", "values": {"magnetic order": "none"}, "volume_above_measured_percent": -8.3, "vCPU_hours": 0.18, "longest_run": "Our DFT code, LDA single point (12 atoms, 384 k-points, spin-polarised, light settings): 61 s on 4 vCPUs (Intel Xeon)"}], "GGAs": [{"method": "BLYP, among collinear orders", "program": "our DFT code", "values": {"magnetic order": "none"}, "volume_above_measured_percent": 1.2, "vCPU_hours": 0.17, "longest_run": "Our DFT code, BLYP single point (12 atoms, 288 k-points, spin-polarised, light settings): 25 s on 4 vCPUs (AMD EPYC)"}, {"method": "PBE, among collinear orders", "program": "our DFT code", "values": {"magnetic order": "none"}, "volume_above_measured_percent": -2.6, "vCPU_hours": 0.17, "longest_run": "Our DFT code, PBE single point (12 atoms, 288 k-points, spin-polarised, light settings): 35 s on 4 vCPUs (Intel Xeon)"}, {"method": "PBEsol, among collinear orders", "program": "our DFT code", "values": {"magnetic order": "none"}, "volume_above_measured_percent": -5.8, "vCPU_hours": 0.14, "longest_run": "Our DFT code, PBEsol single point (12 atoms, 288 k-points, spin-polarised, light settings): 22 s on 4 vCPUs (AMD EPYC)"}, {"method": "revPBE, among collinear orders", "program": "our DFT code", "values": {"magnetic order": "none"}, "volume_above_measured_percent": -1.1, "vCPU_hours": 0.23, "longest_run": "Our DFT code, revPBE single point (12 atoms, 288 k-points, spin-polarised, light settings): 65 s on 4 vCPUs (Intel Xeon)"}, {"method": "RPBE, among collinear orders", "program": "our DFT code", "values": {"magnetic order": "none"}, "volume_above_measured_percent": -0.5, "vCPU_hours": 0.2, "longest_run": "Our DFT code, RPBE single point (12 atoms, 294 k-points, spin-polarised, light settings): 36 s on 4 vCPUs (Intel Xeon)"}], "GGAs with dispersion forces": [{"method": "BEEF-vdW, among collinear orders", "program": "VASP 6.6.1", "values": {"magnetic order": "none"}, "volume_above_measured_percent": -1.7}, {"method": "optB86b-vdW, among collinear orders", "program": "VASP 6.6.1", "values": {"magnetic order": "none"}, "volume_above_measured_percent": -3.9}, {"method": "PBE+D3, among collinear orders", "program": "our DFT code", "values": {"magnetic order": "none"}, "volume_above_measured_percent": -5.3, "vCPU_hours": 0.15, "longest_run": "Our DFT code, PBE+D3 single point (12 atoms, 288 k-points, spin-polarised, light settings): 25 s on 4 vCPUs (AMD EPYC)"}, {"method": "rev-vdW-DF2, among collinear orders", "program": "VASP 6.6.1", "values": {"magnetic order": "none"}, "volume_above_measured_percent": -3.8}, {"method": "revPBE+D3, among collinear orders", "program": "our DFT code", "values": {"magnetic order": "none"}, "volume_above_measured_percent": -6.2, "vCPU_hours": 0.17, "longest_run": "Our DFT code, revPBE+D3 single point (12 atoms, 288 k-points, spin-polarised, light settings): 25 s on 4 vCPUs (AMD EPYC)"}, {"method": "rVV10, among collinear orders", "program": "VASP 6.6.1", "values": {"magnetic order": "none"}, "volume_above_measured_percent": -1.2}, {"method": "vdW-DF-cx, among collinear orders", "program": "VASP 6.6.1", "values": {"magnetic order": "none"}, "volume_above_measured_percent": -4.8}, {"method": "vdW-DF2, among collinear orders", "program": "VASP 6.6.1", "values": {"magnetic order": "none"}, "volume_above_measured_percent": 3.1}, {"method": "vdW-DF3-opt2, among collinear orders", "program": "VASP 6.6.1", "values": {"magnetic order": "none"}, "volume_above_measured_percent": -4.1}], "meta-GGAs": [{"method": "LAK, among collinear orders", "program": "VASP 6.6.1", "qualified_as": {"magnetic order": "undecided"}, "values": {"magnetic order": "antiferromagnetic"}, "volume_above_measured_percent": 1.1}, {"method": "MS2, among collinear orders", "program": "VASP 6.6.1", "notes": ["In our tests on magnetic metals, MS2's runs in VASP on one structure settled in states up to 0.17 eV per atom apart."], "values": {"magnetic order": "antiferromagnetic"}, "volume_above_measured_percent": -3.9}, {"method": "revTPSS, among collinear orders", "program": "VASP 6.6.1", "values": {"magnetic order": "none"}, "volume_above_measured_percent": -5.5}, {"method": "r²SCAN+D3, among collinear orders", "program": "our DFT code", "notes": ["In our tests, without D3, r²SCAN made most magnetic metals' net moments too large, a few by over half. A weak moment can be several times too large, and even a large one may not be real."], "values": {"magnetic order": "antiferromagnetic"}, "volume_above_measured_percent": -5.1, "vCPU_hours": 0.52, "longest_run": "Our DFT code, r²SCAN+D3 single point (12 atoms, 288 k-points, spin-polarised, light settings): 59 s on 4 vCPUs (AMD EPYC)"}, {"method": "r²SCAN+D4, among collinear orders", "program": "our DFT code", "notes": ["In our tests, without D4, r²SCAN made most magnetic metals' net moments too large, a few by over half. A weak moment can be several times too large, and even a large one may not be real."], "values": {"magnetic order": "antiferromagnetic"}, "volume_above_measured_percent": -4.7, "vCPU_hours": 0.54, "longest_run": "Our DFT code, r²SCAN+D4 single point (12 atoms, 288 k-points, spin-polarised, light settings): 50 s on 4 vCPUs (AMD EPYC)"}, {"method": "r²SCAN+rVV10, among collinear orders", "program": "our DFT code", "notes": ["In our tests, without rVV10, r²SCAN made most magnetic metals' net moments too large, a few by over half. A weak moment can be several times too large, and even a large one may not be real."], "values": {"magnetic order": "antiferromagnetic"}, "volume_above_measured_percent": -4.5, "vCPU_hours": 0.94, "longest_run": "Our DFT code, r²SCAN+rVV10 single point (12 atoms, 288 k-points, spin-polarised, light settings): 60 s on 16 vCPUs (AMD EPYC)"}, {"method": "r²SCAN, among collinear orders", "program": "our DFT code", "notes": ["In our tests r²SCAN made most magnetic metals' net moments too large, a few by over half. A weak moment can be several times too large, and even a large one may not be real."], "values": {"magnetic order": "antiferromagnetic"}, "volume_above_measured_percent": -3.8, "vCPU_hours": 0.8, "H100_GPU_hours": 0.0012, "longest_run": "Our DFT code, r²SCAN relaxation (12 atoms, 850 k-points, spin-polarised, 5 steps): 5.7 min on 4 vCPUs (AMD EPYC 7R13)"}, {"method": "r²SCAN, among collinear orders", "program": "VASP 6.6.1", "notes": ["In our tests r²SCAN made most magnetic metals' net moments too large, a few by over half. A weak moment can be several times too large, and even a large one may not be real."], "values": {"magnetic order": "antiferromagnetic"}, "volume_above_measured_percent": -3.8}], "hybrid functionals": [{"method": "B3LYP, among a few collinear orders from r²SCAN's search", "program": "our DFT code", "notes": ["In a magnetic alloy or element, B3LYP has several states of the d orbitals, and one of lower symmetry may lie below this one. In our tests in HSE06 one did in four of eight such metals, by 0.04 to 0.21 eV per atom. Opposed spins can themselves lower the symmetry and reach such a state, so the difference between the two orders may be off by as much."], "values": {"magnetic order": "antiferromagnetic"}, "volume_above_measured_percent": -0.2, "vCPU_hours": 20, "longest_run": "Our DFT code, B3LYP relaxation (12 atoms, 162 k-points, spin-polarised, 6 steps): 25 min on 16 vCPUs (AMD EPYC)"}, {"method": "HSE06+D3, among a few collinear orders from r²SCAN's search", "program": "our DFT code", "notes": ["In a magnetic alloy or element, HSE06+D3 has several states of the d orbitals, and one of lower symmetry may lie below this one. In our tests in HSE06 one did in four of eight such metals, by 0.04 to 0.21 eV per atom. Opposed spins can themselves lower the symmetry and reach such a state, so the difference between the two orders may be off by as much."], "values": {"magnetic order": "antiferromagnetic"}, "volume_above_measured_percent": -5.7, "vCPU_hours": 11, "longest_run": "Our DFT code, HSE06+D3 relaxation (12 atoms, 162 k-points, spin-polarised, 5 steps): 20 min on 16 vCPUs (AMD EPYC)"}, {"method": "HSEsol, among a few collinear orders from r²SCAN's search", "program": "our DFT code", "notes": ["In a magnetic alloy or element, HSEsol has several states of the d orbitals, and one of lower symmetry may lie below this one. In our tests in HSE06 one did in four of eight such metals, by 0.04 to 0.21 eV per atom. Opposed spins can themselves lower the symmetry and reach such a state, so the difference between the two orders may be off by as much."], "values": {"magnetic order": "antiferromagnetic"}, "volume_above_measured_percent": -5.1, "vCPU_hours": 14, "longest_run": "Our DFT code, HSEsol relaxation (12 atoms, 162 k-points, spin-polarised, 5 steps): 23 min on 16 vCPUs (AMD EPYC)"}, {"method": "r²SCAN0, among a few collinear orders from r²SCAN's search", "program": "our DFT code", "qualified_as": {"magnetic order": "its energy against the other sort of order wasn't established"}, "values": {"magnetic order": "antiferromagnetic"}, "volume_above_measured_percent": 2.8, "vCPU_hours": 26, "longest_run": "Our DFT code, r²SCAN0 relaxation (12 atoms, 162 k-points, spin-polarised, 6 steps): 32 min on 16 vCPUs (AMD EPYC)"}, {"method": "r²SCANh, among a few collinear orders from r²SCAN's search", "program": "our DFT code", "notes": ["In a magnetic alloy or element, r²SCANh has several states of the d orbitals, and one of lower symmetry may lie below this one. In our tests in HSE06 one did in four of eight such metals, by 0.04 to 0.21 eV per atom. Opposed spins can themselves lower the symmetry and reach such a state, so the difference between the two orders may be off by as much."], "values": {"magnetic order": "antiferromagnetic"}, "volume_above_measured_percent": -3.2, "vCPU_hours": 11, "longest_run": "Our DFT code, r²SCANh relaxation (12 atoms, 162 k-points, spin-polarised, 5 steps): 11 min on 16 vCPUs (AMD EPYC)"}]}, "without_a_value": [{"methods": ["HSE06 in our DFT code", "PBE0 in our DFT code"], "why": "It gave no result. The electrons did not reach self-consistency."}, {"methods": ["AM05 in VASP"], "why": "Our set-up doesn't run it."}, {"methods": ["optB88-vdW in VASP"], "why": "Our set-up doesn't run it."}, {"methods": ["PBE+U in our DFT code"], "why": "Our set-up doesn't run it: PBE+U's Hubbard U and elements' energies were fitted to oxides, and don't hold in an alloy."}, {"methods": ["SCAN in VASP"], "why": "Our set-up doesn't run it."}, {"methods": ["OFR2 in VASP"], "why": "Our set-up doesn't run it."}]}